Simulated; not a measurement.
{"formula": "HoFeO3", "space_group": "Pnma", "property": "cell", "units": {"volume": "Å³ per atom", "a": "Å", "b": "Å", "c": "Å"}, "notes": ["The measured volume is a single paper's, mostly at room temperature, and other papers' can differ from it by 1 or 2%.", "A calculated cell leaves out zero-point and thermal expansion, unless its method names them.", "The starting structure is a measured one from the Crystallography Open Database, with 20 atoms in the primitive cell.", "Our PAW files hold the 4f electrons of Ho in the core, as those of a trivalent ion, so its 4f moments and levels are left out unless a method treats that shell by name.", "The ground states with a U are in r²SCAN+U (U = 2.5 eV on Fe) and PBE+U (U = 3.5 eV on Fe).", "Each ground state has the lowest of a few collinear magnetic orders, which needn't be the real crystal's.", "A method without structure_from relaxed the crystal itself. Its time sums all of its runs on this crystal, with any search of magnetic orders. A method with structure_from starts from that ground state, whose runs its time leaves out, and so does one with relaxed_again_from, which then relaxes the crystal by its own method. Runs on elements and free atoms, which many crystals share, are mostly left out too. Machines differ, so like runs' times can differ severalfold. K-points are counted before symmetry."], "measured": [{"quantity": "volume", "value": 11.22, "conditions": "at an unlisted temperature", "source": "Marezio et al., Acta Crystallographica B 26, 2008, 1970; COD 2107086"}, {"quantity": "a", "value": 5.591, "conditions": "at an unlisted temperature", "source": "Marezio et al., Acta Crystallographica B 26, 2008, 1970; COD 2107086"}, {"quantity": "b", "value": 7.602, "conditions": "at an unlisted temperature", "source": "Marezio et al., Acta Crystallographica B 26, 2008, 1970; COD 2107086"}, {"quantity": "c", "value": 5.278, "conditions": "at an unlisted temperature", "source": "Marezio et al., Acta Crystallographica B 26, 2008, 1970; COD 2107086"}], "calculated": {"the local density approximation": [{"method": "LDA", "program": "dft", "notes": ["The ground state's runs didn't search the filling of the open d or f shell, so a state of lower energy, perhaps with a gap, may have been missed."], "values": {"volume": 9.68, "a": 5.434, "b": 7.187, "c": 4.96}, "minus_measured": {"volume": -1.54, "a": -0.157, "b": -0.415, "c": -0.318}, "volume_above_measured_percent": -13.7, "magnetic_order": "ferromagnetic", "vCPU_hours": 9.5, "longest_run": "LDA single point (80 atoms, 128 k-points, spin-polarised): 8.1 min on 16 vCPUs (AMD EPYC)"}], "GGAs": [{"method": "PBE", "program": "dft", "values": {"volume": 11.31, "a": 5.644, "b": 7.623, "c": 5.26}, "minus_measured": {"volume": 0.09, "a": 0.053, "b": 0.021, "c": -0.018}, "volume_above_measured_percent": 0.9, "magnetic_order": "antiferromagnetic", "vCPU_hours": 5.4, "longest_run": "PBE relaxation (20 atoms, 180 k-points, spin-polarised, 12 steps): 3.7 min on 16 vCPUs (Intel Xeon)"}, {"method": "PBEsol", "program": "dft", "values": {"volume": 10.83, "a": 5.592, "b": 7.483, "c": 5.178}, "minus_measured": {"volume": -0.39, "a": 0.001, "b": -0.119, "c": -0.1}, "volume_above_measured_percent": -3.4, "magnetic_order": "antiferromagnetic", "vCPU_hours": 10, "longest_run": "PBEsol relaxation (40 atoms, 96 k-points, spin-polarised, 6 steps): 6.2 min on 16 vCPUs (AMD EPYC)"}, {"method": "revPBE", "program": "dft", "values": {"volume": 11.57, "a": 5.668, "b": 7.704, "c": 5.3}, "minus_measured": {"volume": 0.35, "a": 0.077, "b": 0.102, "c": 0.022}, "volume_above_measured_percent": 3.2, "magnetic_order": "antiferromagnetic", "vCPU_hours": 5.3, "longest_run": "revPBE relaxation (20 atoms, 180 k-points, spin-polarised, 13 steps): 3.2 min on 16 vCPUs (Intel Xeon)"}, {"method": "RPBE", "program": "dft", "values": {"volume": 11.67, "a": 5.678, "b": 7.734, "c": 5.314}, "minus_measured": {"volume": 0.45, "a": 0.087, "b": 0.132, "c": 0.036}, "volume_above_measured_percent": 4.0, "magnetic_order": "antiferromagnetic", "vCPU_hours": 5.5, "longest_run": "RPBE relaxation (20 atoms, 420 k-points, spin-polarised, 5 steps): 3.1 min on 16 vCPUs (Intel Xeon)"}], "GGAs with dispersion forces": [{"method": "PBE+D3", "program": "dft", "values": {"volume": 11.11, "a": 5.622, "b": 7.563, "c": 5.226}, "minus_measured": {"volume": -0.11, "a": 0.031, "b": -0.039, "c": -0.052}, "volume_above_measured_percent": -0.9, "magnetic_order": "antiferromagnetic", "vCPU_hours": 8.0, "longest_run": "PBE+D3 relaxation (20 atoms, 200 k-points, spin-polarised, 11 steps): 7.2 min on 16 vCPUs (AMD EPYC)"}, {"method": "revPBE+D3", "program": "dft", "values": {"volume": 11.17, "a": 5.625, "b": 7.584, "c": 5.236}, "minus_measured": {"volume": -0.05, "a": 0.034, "b": -0.018, "c": -0.042}, "volume_above_measured_percent": -0.4, "magnetic_order": "antiferromagnetic", "vCPU_hours": 6.2, "longest_run": "revPBE+D3 relaxation (20 atoms, 200 k-points, spin-polarised, 9 steps): 4.7 min on 16 vCPUs (AMD EPYC)"}], "meta-GGAs": [{"method": "r²SCAN", "program": "dft", "values": {"volume": 11.06, "a": 5.587, "b": 7.571, "c": 5.232}, "minus_measured": {"volume": -0.16, "a": -0.004, "b": -0.031, "c": -0.046}, "volume_above_measured_percent": -1.3, "magnetic_order": "antiferromagnetic", "vCPU_hours": 2.2, "longest_run": "r²SCAN single point (20 atoms, 54 k-points, spin-polarised): 39 s on 4 vCPUs (Intel Xeon)"}, {"method": "r²SCAN+D3", "program": "dft", "values": {"volume": 10.98, "a": 5.577, "b": 7.546, "c": 5.218}, "minus_measured": {"volume": -0.24, "a": -0.014, "b": -0.056, "c": -0.06}, "volume_above_measured_percent": -2.1, "magnetic_order": "antiferromagnetic", "vCPU_hours": 2.4, "longest_run": "r²SCAN+D3 single point (20 atoms, 64 k-points, spin-polarised, light settings): 49 s on 4 vCPUs (Intel Xeon)"}, {"method": "r²SCAN+D4", "program": "dft", "values": {"volume": 11.0, "a": 5.577, "b": 7.553, "c": 5.221}, "minus_measured": {"volume": -0.22, "a": -0.014, "b": -0.049, "c": -0.057}, "volume_above_measured_percent": -1.9, "magnetic_order": "antiferromagnetic", "vCPU_hours": 2.4, "longest_run": "r²SCAN+D4 relaxation (20 atoms, 90 k-points, spin-polarised, 7 steps): 57 s on 16 vCPUs (AMD EPYC)"}, {"method": "r²SCAN+rVV10", "program": "dft", "values": {"volume": 10.96, "a": 5.577, "b": 7.54, "c": 5.214}, "minus_measured": {"volume": -0.26, "a": -0.014, "b": -0.062, "c": -0.064}, "volume_above_measured_percent": -2.3, "magnetic_order": "antiferromagnetic", "vCPU_hours": 3.0, "longest_run": "r²SCAN+rVV10 relaxation (20 atoms, 54 k-points, spin-polarised, 7 steps): 1.9 min on 16 vCPUs (AMD EPYC)"}], "functionals with a Hubbard U": [{"method": "PBE+U", "program": "dft", "values": {"volume": 11.48, "a": 5.635, "b": 7.692, "c": 5.297}, "minus_measured": {"volume": 0.26, "a": 0.044, "b": 0.09, "c": 0.019}, "volume_above_measured_percent": 2.3, "magnetic_order": "antiferromagnetic", "vCPU_hours": 3.6, "longest_run": "PBE+U relaxation (20 atoms, 54 k-points, spin-polarised, 14 steps): 4.6 min on 16 vCPUs (Intel Xeon)"}, {"method": "r²SCAN+U", "program": "dft", "values": {"volume": 11.14, "a": 5.586, "b": 7.601, "c": 5.25}, "minus_measured": {"volume": -0.08, "a": -0.005, "b": -0.001, "c": -0.028}, "volume_above_measured_percent": -0.6, "magnetic_order": "antiferromagnetic", "vCPU_hours": 5.7, "longest_run": "r²SCAN+U relaxation (20 atoms, 54 k-points, spin-polarised, 15 steps): 13 min on 16 vCPUs (AMD EPYC)"}], "hybrid functionals": [{"method": "B3LYP", "program": "dft", "values": {"volume": 11.41, "a": 5.618, "b": 7.671, "c": 5.296}, "minus_measured": {"volume": 0.19, "a": 0.027, "b": 0.069, "c": 0.018}, "volume_above_measured_percent": 1.7, "magnetic_order": "antiferromagnetic", "vCPU_hours": 9.7, "longest_run": "B3LYP relaxation (20 atoms, 24 k-points, spin-polarised, 7 steps): 12 min on 16 vCPUs (Intel Xeon)"}, {"method": "HSE06", "program": "dft", "values": {"volume": 11.09, "a": 5.57, "b": 7.59, "c": 5.247}, "minus_measured": {"volume": -0.13, "a": -0.021, "b": -0.012, "c": -0.031}, "volume_above_measured_percent": -1.1, "magnetic_order": "antiferromagnetic", "vCPU_hours": 7.3, "longest_run": "HSE06 relaxation (20 atoms, 24 k-points, spin-polarised, 5 steps): 6.3 min on 16 vCPUs (AMD EPYC)"}, {"method": "HSE06+D3", "program": "dft", "values": {"volume": 10.87, "a": 5.542, "b": 7.528, "c": 5.21}, "minus_measured": {"volume": -0.35, "a": -0.049, "b": -0.074, "c": -0.068}, "volume_above_measured_percent": -3.1, "magnetic_order": "antiferromagnetic", "vCPU_hours": 9.1, "longest_run": "HSE06+D3 relaxation (20 atoms, 24 k-points, spin-polarised, 5 steps): 6.0 min on 16 vCPUs (AMD EPYC)"}, {"method": "HSEsol", "program": "dft", "values": {"volume": 10.81, "a": 5.531, "b": 7.515, "c": 5.201}, "minus_measured": {"volume": -0.41, "a": -0.06, "b": -0.087, "c": -0.077}, "volume_above_measured_percent": -3.6, "magnetic_order": "antiferromagnetic", "vCPU_hours": 8.2, "longest_run": "HSEsol relaxation (20 atoms, 24 k-points, spin-polarised, 5 steps): 6.3 min on 16 vCPUs (AMD EPYC)"}, {"method": "PBE0", "program": "dft", "values": {"volume": 11.09, "a": 5.571, "b": 7.588, "c": 5.247}, "minus_measured": {"volume": -0.13, "a": -0.02, "b": -0.014, "c": -0.031}, "volume_above_measured_percent": -1.1, "magnetic_order": "antiferromagnetic", "vCPU_hours": 7.6, "longest_run": "PBE0 relaxation (20 atoms, 24 k-points, spin-polarised, 5 steps): 5.2 min on 16 vCPUs (AMD EPYC)"}, {"method": "r²SCAN0", "program": "dft", "values": {"volume": 10.95, "a": 5.547, "b": 7.554, "c": 5.227}, "minus_measured": {"volume": -0.27, "a": -0.044, "b": -0.048, "c": -0.051}, "volume_above_measured_percent": -2.4, "magnetic_order": "antiferromagnetic", "vCPU_hours": 9.1, "longest_run": "r²SCAN0 relaxation (20 atoms, 24 k-points, spin-polarised, 6 steps): 9.6 min on 16 vCPUs (Intel Xeon)"}, {"method": "r²SCANh", "program": "dft", "values": {"volume": 11.02, "a": 5.571, "b": 7.563, "c": 5.232}, "minus_measured": {"volume": -0.2, "a": -0.02, "b": -0.039, "c": -0.046}, "volume_above_measured_percent": -1.7, "magnetic_order": "antiferromagnetic", "vCPU_hours": 7.4, "longest_run": "r²SCANh relaxation (20 atoms, 24 k-points, spin-polarised, 4 steps): 5.5 min on 16 vCPUs (Intel Xeon)"}]}}